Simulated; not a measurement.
{"formula": "TiN", "space_group": "Fm-3m", "property": "cell", "units": {"volume": "Å³ per atom", "a": "Å"}, "notes": ["The measured volume is a single paper's, mostly at room temperature, and other papers' can differ from it by 1 or 2%.", "A calculated cell leaves out zero-point and thermal expansion, unless its method names them.", "The starting structure is a measured one from the Crystallography Open Database, with 2 atoms in the primitive cell.", "Each ground state has the lowest of a few collinear magnetic orders, which needn't be the real crystal's.", "A method without structure_from relaxed the crystal itself. Its time sums all of its runs on this crystal, with any search of magnetic orders. A method with structure_from starts from that ground state, whose runs its time leaves out, and so does one with relaxed_again_from, which then relaxes the crystal by its own method. Runs on elements and free atoms, which many crystals share, are mostly left out too. Machines differ, so like runs' times can differ severalfold. K-points are counted before symmetry."], "measured": [{"quantity": "volume", "value": 9.52, "conditions": "at an unlisted temperature", "source": "Acta Chemica Scandinavica, 1954; COD 1100036"}, {"quantity": "a", "value": 4.238, "conditions": "at an unlisted temperature", "source": "Acta Chemica Scandinavica, 1954; COD 1100036"}], "calculated": {"learned potentials": [{"method": "MACE-MPA-0 (a learned potential that was trained on PBE), at its own relaxed structure and not DFT's", "program": "UPET 0.3.1; MACE 0.3.16; ASE 3.30", "calculation": "a look by learned potentials", "values": {"volume": 9.53}, "minus_measured": {"volume": 0.01}, "vCPU_hours": 0.24, "longest_run": "The learned potentials MACE-MPA-0, PET-MAD, PET-OMat and PET-OMATPES, relaxation in each (2 atoms): 41 s on 4 vCPUs (AMD EPYC)", "time_is_shared_with": ["PET-MAD", "PET-OMATPES", "PET-OMat"]}, {"method": "PET-MAD (a learned potential that was trained on r²SCAN), at its own relaxed structure and not DFT's", "program": "UPET 0.3.1; MACE 0.3.16; ASE 3.30", "calculation": "a look by learned potentials", "values": {"volume": 9.54}, "minus_measured": {"volume": 0.02}, "vCPU_hours": 0.24, "longest_run": "The learned potentials MACE-MPA-0, PET-MAD, PET-OMat and PET-OMATPES, relaxation in each (2 atoms): 41 s on 4 vCPUs (AMD EPYC)", "time_is_shared_with": ["PET-OMATPES", "PET-OMat", "MACE-MPA-0"]}, {"method": "PET-OMat (a learned potential that was trained on PBE), at its own relaxed structure and not DFT's", "program": "UPET 0.3.1; MACE 0.3.16; ASE 3.30", "calculation": "a look by learned potentials", "values": {"volume": 9.63}, "minus_measured": {"volume": 0.11}, "vCPU_hours": 0.24, "longest_run": "The learned potentials MACE-MPA-0, PET-MAD, PET-OMat and PET-OMATPES, relaxation in each (2 atoms): 41 s on 4 vCPUs (AMD EPYC)", "time_is_shared_with": ["PET-MAD", "PET-OMATPES", "MACE-MPA-0"]}, {"method": "PET-OMATPES (a learned potential that was trained on r²SCAN), at its own relaxed structure and not DFT's", "program": "UPET 0.3.1; MACE 0.3.16; ASE 3.30", "calculation": "a look by learned potentials", "values": {"volume": 9.53}, "minus_measured": {"volume": 0.01}, "vCPU_hours": 0.24, "longest_run": "The learned potentials MACE-MPA-0, PET-MAD, PET-OMat and PET-OMATPES, relaxation in each (2 atoms): 41 s on 4 vCPUs (AMD EPYC)", "time_is_shared_with": ["PET-MAD", "PET-OMat", "MACE-MPA-0"]}], "the local density approximation": [{"method": "LDA", "program": "our DFT code", "values": {"volume": 9.07, "a": 4.172}, "minus_measured": {"volume": -0.45, "a": -0.066}, "volume_above_measured_percent": -4.6, "magnetic_order": "none", "vCPU_hours": 0.029, "longest_run": "Our DFT code, LDA relaxation (2 atoms, 22×22×22 k-mesh, 4 steps): 14 s on 4 vCPUs (Intel Xeon)"}], "GGAs": [{"method": "AM05", "program": "VASP 6.6.1", "values": {"volume": 9.25, "a": 4.199}, "minus_measured": {"volume": -0.27, "a": -0.039}, "volume_above_measured_percent": -2.7, "magnetic_order": "none"}, {"method": "BLYP", "program": "our DFT code", "values": {"volume": 9.89, "a": 4.294}, "minus_measured": {"volume": 0.37, "a": 0.056}, "volume_above_measured_percent": 4.0, "magnetic_order": "none", "vCPU_hours": 0.031, "longest_run": "Our DFT code, BLYP relaxation (2 atoms, 22×22×22 k-mesh, 4 steps): 11 s on 4 vCPUs (Intel Xeon)"}, {"method": "PBE", "program": "VASP 6.6.1", "values": {"volume": 9.57, "a": 4.246}, "minus_measured": {"volume": 0.05, "a": 0.008}, "volume_above_measured_percent": 0.6, "magnetic_order": "none"}, {"method": "PBE", "program": "our DFT code", "values": {"volume": 9.57, "a": 4.247}, "minus_measured": {"volume": 0.05, "a": 0.009}, "volume_above_measured_percent": 0.6, "magnetic_order": "none", "vCPU_hours": 0.02, "longest_run": "Our DFT code, PBE relaxation (2 atoms, 22×22×22 k-mesh, 4 steps): 6 s on 4 vCPUs (Intel Xeon)"}, {"method": "PBEsol", "program": "our DFT code", "values": {"volume": 9.29, "a": 4.204}, "minus_measured": {"volume": -0.23, "a": -0.034}, "volume_above_measured_percent": -2.4, "magnetic_order": "none", "vCPU_hours": 0.021, "longest_run": "Our DFT code, PBEsol relaxation (2 atoms, 17×17×17 k-mesh, 5 steps): 4 s on 4 vCPUs (Intel Xeon)"}, {"method": "PBEsol", "program": "VASP 6.6.1", "values": {"volume": 9.28, "a": 4.203}, "minus_measured": {"volume": -0.24, "a": -0.035}, "volume_above_measured_percent": -2.4, "magnetic_order": "none"}, {"method": "revPBE", "program": "our DFT code", "values": {"volume": 9.71, "a": 4.266}, "minus_measured": {"volume": 0.19, "a": 0.028}, "volume_above_measured_percent": 2.0, "magnetic_order": "none", "vCPU_hours": 0.026, "longest_run": "Our DFT code, revPBE relaxation (2 atoms, 17×17×17 k-mesh, 6 steps): 11 s on 4 vCPUs (Intel Xeon)"}, {"method": "RPBE", "program": "our DFT code", "values": {"volume": 9.76, "a": 4.274}, "minus_measured": {"volume": 0.24, "a": 0.036}, "volume_above_measured_percent": 2.6, "magnetic_order": "none", "vCPU_hours": 0.031, "longest_run": "Our DFT code, RPBE relaxation (2 atoms, 22×22×22 k-mesh, 4 steps): 9 s on 4 vCPUs (Intel Xeon)"}, {"method": "PBEsol, at 300 K with vibrations, on the crystal relaxed again in that", "program": "Our DFT code; the learned potential PET-OMAD; the learned potential PET-MAD; the learned potential PET-OMat", "relaxed_again_from": "r²SCAN", "calculation": "quasi-harmonic phonons", "notes": ["Learned potentials only chose its wavevectors and screened its stability."], "values": {"volume": 9.39}, "details": {"volume": "and 9.29 without them"}, "minus_measured": {"volume": -0.13}, "vCPU_hours": 0.24, "longest_run": "Our DFT code, PBEsol single point (8 atoms, 385 k-points): 28 s on 4 vCPUs (Intel Xeon)"}], "GGAs with dispersion forces": [{"method": "BEEF-vdW", "program": "VASP 6.6.1", "values": {"volume": 9.61, "a": 4.251}, "minus_measured": {"volume": 0.09, "a": 0.013}, "volume_above_measured_percent": 1.0, "magnetic_order": "none"}, {"method": "optB86b-vdW", "program": "VASP 6.6.1", "values": {"volume": 9.43, "a": 4.226}, "minus_measured": {"volume": -0.09, "a": -0.012}, "volume_above_measured_percent": -0.9, "magnetic_order": "none"}, {"method": "optB88-vdW", "program": "VASP 6.6.1", "values": {"volume": 9.55, "a": 4.243}, "minus_measured": {"volume": 0.03, "a": 0.005}, "volume_above_measured_percent": 0.3, "magnetic_order": "none"}, {"method": "PBE+D3", "program": "our DFT code", "values": {"volume": 9.3, "a": 4.206}, "minus_measured": {"volume": -0.22, "a": -0.032}, "volume_above_measured_percent": -2.3, "magnetic_order": "none", "vCPU_hours": 0.021, "longest_run": "Our DFT code, PBE+D3 relaxation (2 atoms, 22×22×22 k-mesh, 3 steps): 5 s on 4 vCPUs (Intel Xeon)"}, {"method": "rev-vdW-DF2", "program": "VASP 6.6.1", "values": {"volume": 9.44, "a": 4.227}, "minus_measured": {"volume": -0.08, "a": -0.011}, "volume_above_measured_percent": -0.8, "magnetic_order": "none"}, {"method": "revPBE+D3", "program": "our DFT code", "values": {"volume": 9.16, "a": 4.185}, "minus_measured": {"volume": -0.36, "a": -0.053}, "volume_above_measured_percent": -3.7, "magnetic_order": "none", "vCPU_hours": 0.026, "longest_run": "Our DFT code, revPBE+D3 relaxation (2 atoms, 17×17×17 k-mesh, 5 steps): 9 s on 4 vCPUs (Intel Xeon)"}, {"method": "rVV10", "program": "VASP 6.6.1", "values": {"volume": 9.76, "a": 4.274}, "minus_measured": {"volume": 0.24, "a": 0.036}, "volume_above_measured_percent": 2.6, "magnetic_order": "none"}, {"method": "vdW-DF-cx", "program": "VASP 6.6.1", "values": {"volume": 9.35, "a": 4.213}, "minus_measured": {"volume": -0.17, "a": -0.025}, "volume_above_measured_percent": -1.8, "magnetic_order": "none"}, {"method": "vdW-DF2", "program": "VASP 6.6.1", "values": {"volume": 10.12, "a": 4.325}, "minus_measured": {"volume": 0.6, "a": 0.087}, "volume_above_measured_percent": 6.3, "magnetic_order": "none"}, {"method": "vdW-DF3-opt2", "program": "VASP 6.6.1", "values": {"volume": 9.41, "a": 4.222}, "minus_measured": {"volume": -0.11, "a": -0.016}, "volume_above_measured_percent": -1.1, "magnetic_order": "none"}], "meta-GGAs": [{"method": "LAK", "program": "VASP 6.6.1", "values": {"volume": 9.68, "a": 4.263}, "minus_measured": {"volume": 0.16, "a": 0.025}, "volume_above_measured_percent": 1.8, "magnetic_order": "none"}, {"method": "MS2", "program": "VASP 6.6.1", "values": {"volume": 9.42, "a": 4.224}, "minus_measured": {"volume": -0.1, "a": -0.014}, "volume_above_measured_percent": -1.0, "magnetic_order": "none"}, {"method": "OFR2", "program": "VASP 6.6.1", "values": {"volume": 9.38, "a": 4.218}, "minus_measured": {"volume": -0.14, "a": -0.02}, "volume_above_measured_percent": -1.4, "magnetic_order": "none"}, {"method": "revTPSS", "program": "VASP 6.6.1", "values": {"volume": 9.47, "a": 4.231}, "minus_measured": {"volume": -0.05, "a": -0.007}, "volume_above_measured_percent": -0.5, "magnetic_order": "none"}, {"method": "r²SCAN", "program": "our DFT code", "values": {"volume": 9.48, "a": 4.232}, "minus_measured": {"volume": -0.04, "a": -0.006}, "volume_above_measured_percent": -0.4, "magnetic_order": "none", "vCPU_hours": 0.022, "longest_run": "Our DFT code, r²SCAN relaxation (2 atoms, 22×22×22 k-mesh, 3 steps): 5 s on 4 vCPUs (Intel Xeon)"}, {"method": "r²SCAN", "program": "VASP 6.6.1", "values": {"volume": 9.47, "a": 4.232}, "minus_measured": {"volume": -0.05, "a": -0.006}, "volume_above_measured_percent": -0.5, "magnetic_order": "none"}, {"method": "r²SCAN", "program": "ABINIT 10.8.3", "values": {"volume": 9.53, "a": 4.241}, "minus_measured": {"volume": 0.01, "a": 0.003}, "volume_above_measured_percent": 0.2, "magnetic_order": "none"}, {"method": "r²SCAN+D3", "program": "our DFT code", "values": {"volume": 9.36, "a": 4.214}, "minus_measured": {"volume": -0.16, "a": -0.024}, "volume_above_measured_percent": -1.7, "magnetic_order": "none", "vCPU_hours": 0.051, "longest_run": "Our DFT code, r²SCAN+D3 relaxation (2 atoms, 22×22×22 k-mesh, 3 steps): 15 s on 4 vCPUs (Intel Xeon)"}, {"method": "r²SCAN+D4", "program": "our DFT code", "values": {"volume": 9.39, "a": 4.22}, "minus_measured": {"volume": -0.13, "a": -0.018}, "volume_above_measured_percent": -1.3, "magnetic_order": "none", "vCPU_hours": 0.05, "longest_run": "Our DFT code, r²SCAN+D4 relaxation (2 atoms, 22×22×22 k-mesh, 4 steps): 18 s on 4 vCPUs (Intel Xeon)"}, {"method": "r²SCAN+rVV10", "program": "our DFT code", "values": {"volume": 9.43, "a": 4.225}, "minus_measured": {"volume": -0.09, "a": -0.013}, "volume_above_measured_percent": -0.9, "magnetic_order": "none", "vCPU_hours": 0.06, "longest_run": "Our DFT code, r²SCAN+rVV10 relaxation (2 atoms, 17×17×17 k-mesh, 4 steps): 22 s on 4 vCPUs (Intel Xeon)"}, {"method": "r²SCAN-L", "program": "VASP 6.6.1", "values": {"volume": 9.5, "a": 4.236}, "minus_measured": {"volume": -0.02, "a": -0.002}, "volume_above_measured_percent": -0.2, "magnetic_order": "none"}, {"method": "SCAN", "program": "VASP 6.6.1", "values": {"volume": 9.42, "a": 4.225}, "minus_measured": {"volume": -0.1, "a": -0.013}, "volume_above_measured_percent": -1.0, "magnetic_order": "none"}, {"method": "r²SCAN, at 300 K with vibrations", "program": "Our DFT code; the learned potential PET-OMAD; the learned potential PET-MAD; the learned potential PET-OMat", "structure_from": "r²SCAN", "calculation": "quasi-harmonic phonons", "notes": ["Learned potentials only chose its wavevectors and screened its stability."], "values": {"volume": 9.58}, "details": {"volume": "and 9.48 without them"}, "minus_measured": {"volume": 0.06}, "vCPU_hours": 0.45, "longest_run": "Our DFT code, r²SCAN single point (8 atoms, 385 k-points): 57 s on 4 vCPUs (Intel Xeon)"}], "hybrid functionals": [{"method": "B3LYP", "program": "our DFT code", "values": {"volume": 9.58, "a": 4.248}, "minus_measured": {"volume": 0.06, "a": 0.01}, "volume_above_measured_percent": 0.7, "magnetic_order": "none", "vCPU_hours": 13, "longest_run": "Our DFT code, B3LYP single point (4 atoms, 1,372 k-points, spin-polarised): 14 min on 16 vCPUs (AMD EPYC)"}, {"method": "HSE06", "program": "our DFT code", "values": {"volume": 9.31, "a": 4.207}, "minus_measured": {"volume": -0.21, "a": -0.031}, "volume_above_measured_percent": -2.2, "magnetic_order": "none", "vCPU_hours": 8.4, "longest_run": "Our DFT code, HSE06 single point (4 atoms, 1,372 k-points, spin-polarised): 11 min on 16 vCPUs (AMD EPYC)"}, {"method": "HSE06", "program": "VASP 6.6.1", "values": {"volume": 9.28, "a": 4.204}, "minus_measured": {"volume": -0.24, "a": -0.034}, "volume_above_measured_percent": -2.4, "magnetic_order": "none"}, {"method": "HSE06+D3", "program": "our DFT code", "values": {"volume": 9.0, "a": 4.16}, "minus_measured": {"volume": -0.52, "a": -0.078}, "volume_above_measured_percent": -5.4, "magnetic_order": "none", "vCPU_hours": 8.7, "longest_run": "Our DFT code, HSE06+D3 single point (4 atoms, 1,372 k-points, spin-polarised): 12 min on 16 vCPUs (AMD EPYC)"}, {"method": "HSEsol", "program": "our DFT code", "values": {"volume": 9.13, "a": 4.18}, "minus_measured": {"volume": -0.39, "a": -0.058}, "volume_above_measured_percent": -4.0, "magnetic_order": "none", "vCPU_hours": 9.9, "longest_run": "Our DFT code, HSEsol single point (4 atoms, 1,372 k-points, spin-polarised): 16 min on 16 vCPUs (AMD EPYC)"}, {"method": "PBE0", "program": "our DFT code", "values": {"volume": 9.3, "a": 4.206}, "minus_measured": {"volume": -0.22, "a": -0.032}, "volume_above_measured_percent": -2.3, "magnetic_order": "none", "vCPU_hours": 43, "longest_run": "Our DFT code, PBE0 single point (2 atoms, 20×20×20 k-mesh, spin-polarised): 76 min on 16 vCPUs (Intel Xeon)"}, {"method": "r²SCAN0", "program": "our DFT code", "values": {"volume": 9.29, "a": 4.204}, "minus_measured": {"volume": -0.23, "a": -0.034}, "volume_above_measured_percent": -2.4, "magnetic_order": "antiferromagnetic, too faint to trust", "vCPU_hours": 36, "longest_run": "Our DFT code, r²SCAN0 relaxation (4 atoms, 1,372 k-points, spin-polarised, 5 steps): 43 min on 16 vCPUs (AMD EPYC)"}, {"method": "r²SCANh", "program": "our DFT code", "values": {"volume": 9.39, "a": 4.22}, "minus_measured": {"volume": -0.13, "a": -0.018}, "volume_above_measured_percent": -1.3, "magnetic_order": "none", "vCPU_hours": 11, "longest_run": "Our DFT code, r²SCANh single point (4 atoms, 1,372 k-points, spin-polarised): 16 min on 16 vCPUs (AMD EPYC)"}]}, "without_a_value": [{"methods": ["AFQMC on the volume, on r²SCAN in our DFT code"], "why": "Our set-up doesn't run it: As it's set up here, AFQMC walks closed shells at one k-point, so it takes only an insulator without moments, and this crystal isn't one."}]}